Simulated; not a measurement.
{"formula": "KV2O4(IO3)3", "space_group": "Ima2", "property": "cell", "units": {"volume": "Å³ per atom", "a": "Å", "b": "Å", "c": "Å"}, "notes": ["The measured volume is a single paper's, mostly at room temperature, and other papers' can differ from it by 1 or 2%.", "A calculated cell leaves out zero-point and thermal expansion, unless its method names them.", "The starting structure is a measured one from the Crystallography Open Database, with 38 atoms in the primitive cell.", "The ground states with a U are in PBE+U (U = 2.4 eV on V).", "A method without structure_from relaxed the crystal itself. Its time sums all of its runs on this crystal, with any search of magnetic orders. A method with structure_from starts from that ground state, whose runs its time leaves out, and so does one with relaxed_again_from, which then relaxes the crystal by its own method. Runs on elements and free atoms, which many crystals share, are mostly left out too. Machines differ, so like runs' times can differ severalfold. K-points are counted before symmetry."], "measured": [{"quantity": "volume", "value": 15.3, "conditions": "at an unlisted temperature", "source": "Sun et al., Journal of the American Chemical Society, 2011; COD 4105915"}, {"quantity": "a", "value": 14.136, "conditions": "at an unlisted temperature", "source": "Sun et al., Journal of the American Chemical Society, 2011; COD 4105915"}, {"quantity": "b", "value": 10.201, "conditions": "at an unlisted temperature", "source": "Sun et al., Journal of the American Chemical Society, 2011; COD 4105915"}, {"quantity": "c", "value": 8.064, "conditions": "at an unlisted temperature", "source": "Sun et al., Journal of the American Chemical Society, 2011; COD 4105915"}], "calculated": {"the local density approximation": [{"method": "LDA", "program": "our DFT code", "values": {"volume": 13.61, "a": 13.653, "b": 9.914, "c": 7.644}, "minus_measured": {"volume": -1.69, "a": -0.483, "b": -0.287, "c": -0.42}, "volume_above_measured_percent": -11.0, "vCPU_hours": 0.36, "longest_run": "Our DFT code, LDA single point (38 atoms, 3×3×3 k-mesh, spin-polarised): 95 s on 4 vCPUs (AMD EPYC)"}], "GGAs": [{"method": "AM05", "program": "VASP 6.6.1", "values": {"volume": 15.09, "a": 13.788, "b": 10.368, "c": 8.024}, "minus_measured": {"volume": -0.21, "a": -0.348, "b": 0.167, "c": -0.04}, "volume_above_measured_percent": -1.4}, {"method": "BLYP", "program": "our DFT code", "values": {"volume": 17.53, "a": 13.971, "b": 11.174, "c": 8.534}, "minus_measured": {"volume": 2.23, "a": -0.165, "b": 0.973, "c": 0.47}, "volume_above_measured_percent": 14.6, "vCPU_hours": 0.58, "longest_run": "Our DFT code, BLYP single point (38 atoms, 3×3×3 k-mesh, spin-polarised): 1.8 min on 4 vCPUs (AMD EPYC)"}, {"method": "PBE", "program": "VASP 6.6.1", "values": {"volume": 16.04, "a": 13.893, "b": 10.637, "c": 8.249}, "minus_measured": {"volume": 0.74, "a": -0.243, "b": 0.436, "c": 0.185}, "volume_above_measured_percent": 4.8}, {"method": "PBE", "program": "our DFT code", "values": {"volume": 16.04, "a": 13.895, "b": 10.642, "c": 8.241}, "minus_measured": {"volume": 0.74, "a": -0.241, "b": 0.441, "c": 0.177}, "volume_above_measured_percent": 4.8, "vCPU_hours": 0.83, "longest_run": "Our DFT code, PBE single point (38 atoms, 3×3×3 k-mesh, spin-polarised): 1.7 min on 4 vCPUs (AMD EPYC)"}, {"method": "PBEsol", "program": "our DFT code", "values": {"volume": 14.54, "a": 13.777, "b": 10.19, "c": 7.87}, "minus_measured": {"volume": -0.76, "a": -0.359, "b": -0.011, "c": -0.194}, "volume_above_measured_percent": -5.0, "vCPU_hours": 0.35, "longest_run": "Our DFT code, PBEsol single point (38 atoms, 3×3×3 k-mesh, spin-polarised): 1.8 min on 4 vCPUs (AMD EPYC)"}, {"method": "PBEsol", "program": "VASP 6.6.1", "values": {"volume": 14.53, "a": 13.773, "b": 10.188, "c": 7.871}, "minus_measured": {"volume": -0.77, "a": -0.363, "b": -0.013, "c": -0.193}, "volume_above_measured_percent": -5.0}, {"method": "revPBE", "program": "our DFT code", "values": {"volume": 18.3, "a": 13.899, "b": 11.436, "c": 8.751}, "minus_measured": {"volume": 3.0, "a": -0.237, "b": 1.235, "c": 0.687}, "volume_above_measured_percent": 19.6, "vCPU_hours": 0.59, "longest_run": "Our DFT code, revPBE single point (38 atoms, 3×3×3 k-mesh, spin-polarised): 92 s on 4 vCPUs (AMD EPYC)"}, {"method": "RPBE", "program": "our DFT code", "caution": "Some of these results are doubtful; see the notes after them.", "values": {"volume": 24.23}, "minus_measured": {"volume": 8.93}, "volume_above_measured_percent": 58.4, "vCPU_hours": 0.78, "longest_run": "Our DFT code, RPBE single point (38 atoms, 3×3×3 k-mesh, spin-polarised): 1.7 min on 4 vCPUs (AMD EPYC)", "notes_on_the_results": {"notes": ["Its relaxation moved far from the starting structure, so its bonding may differ from the real crystal's."]}}], "GGAs with dispersion forces": [{"method": "BEEF-vdW", "program": "VASP 6.6.1", "values": {"volume": 16.46, "a": 13.941, "b": 10.72, "c": 8.369}, "minus_measured": {"volume": 1.16, "a": -0.195, "b": 0.519, "c": 0.305}, "volume_above_measured_percent": 7.6}, {"method": "optB86b-vdW", "program": "VASP 6.6.1", "values": {"volume": 14.66, "a": 13.836, "b": 10.202, "c": 7.895}, "minus_measured": {"volume": -0.64, "a": -0.3, "b": 0.001, "c": -0.169}, "volume_above_measured_percent": -4.2}, {"method": "optB88-vdW", "program": "VASP 6.6.1", "values": {"volume": 14.88, "a": 13.875, "b": 10.252, "c": 7.95}, "minus_measured": {"volume": -0.42, "a": -0.261, "b": 0.051, "c": -0.114}, "volume_above_measured_percent": -2.8}, {"method": "PBE+D3", "program": "our DFT code", "values": {"volume": 14.95, "a": 13.848, "b": 10.309, "c": 7.962}, "minus_measured": {"volume": -0.35, "a": -0.288, "b": 0.108, "c": -0.102}, "volume_above_measured_percent": -2.3, "vCPU_hours": 0.4, "longest_run": "Our DFT code, PBE+D3 single point (38 atoms, 3×3×3 k-mesh, spin-polarised): 1.7 min on 4 vCPUs (AMD EPYC)"}, {"method": "rev-vdW-DF2", "program": "VASP 6.6.1", "values": {"volume": 14.76, "a": 13.845, "b": 10.227, "c": 7.923}, "minus_measured": {"volume": -0.54, "a": -0.291, "b": 0.026, "c": -0.141}, "volume_above_measured_percent": -3.5}, {"method": "revPBE+D3", "program": "our DFT code", "values": {"volume": 15.05, "a": 13.876, "b": 10.33, "c": 7.982}, "minus_measured": {"volume": -0.25, "a": -0.26, "b": 0.129, "c": -0.082}, "volume_above_measured_percent": -1.6, "vCPU_hours": 0.65, "longest_run": "Our DFT code, revPBE+D3 single point (38 atoms, 3×3×3 k-mesh, spin-polarised): 88 s on 4 vCPUs (AMD EPYC)"}, {"method": "rVV10", "program": "VASP 6.6.1", "values": {"volume": 15.18, "a": 13.952, "b": 10.333, "c": 8.005}, "minus_measured": {"volume": -0.12, "a": -0.184, "b": 0.132, "c": -0.059}, "volume_above_measured_percent": -0.8}, {"method": "vdW-DF-cx", "program": "VASP 6.6.1", "values": {"volume": 14.47, "a": 13.809, "b": 10.158, "c": 7.843}, "minus_measured": {"volume": -0.83, "a": -0.327, "b": -0.043, "c": -0.221}, "volume_above_measured_percent": -5.4}, {"method": "vdW-DF2", "program": "VASP 6.6.1", "values": {"volume": 16.42, "a": 14.1, "b": 10.665, "c": 8.298}, "minus_measured": {"volume": 1.12, "a": -0.036, "b": 0.464, "c": 0.234}, "volume_above_measured_percent": 7.3}, {"method": "vdW-DF3-opt2", "program": "VASP 6.6.1", "values": {"volume": 14.57, "a": 13.824, "b": 10.17, "c": 7.875}, "minus_measured": {"volume": -0.73, "a": -0.312, "b": -0.031, "c": -0.189}, "volume_above_measured_percent": -4.8}], "meta-GGAs": [{"method": "LAK", "program": "VASP 6.6.1", "values": {"volume": 15.59, "a": 13.875, "b": 10.367, "c": 8.235}, "minus_measured": {"volume": 0.29, "a": -0.261, "b": 0.166, "c": 0.171}, "volume_above_measured_percent": 1.9}, {"method": "MS2", "program": "VASP 6.6.1", "values": {"volume": 14.91, "a": 13.78, "b": 10.23, "c": 8.038}, "minus_measured": {"volume": -0.39, "a": -0.356, "b": 0.029, "c": -0.026}, "volume_above_measured_percent": -2.6}, {"method": "revTPSS", "program": "VASP 6.6.1", "values": {"volume": 15.1, "a": 13.863, "b": 10.276, "c": 8.056}, "minus_measured": {"volume": -0.2, "a": -0.273, "b": 0.075, "c": -0.008}, "volume_above_measured_percent": -1.3}, {"method": "r²SCAN", "program": "our DFT code", "values": {"volume": 15.1, "a": 13.806, "b": 10.267, "c": 8.093}, "minus_measured": {"volume": -0.2, "a": -0.33, "b": 0.066, "c": 0.029}, "volume_above_measured_percent": -1.3, "vCPU_hours": 1.1, "longest_run": "Our DFT code, r²SCAN single point (38 atoms, 3×3×3 k-mesh, spin-polarised): 71 s on 16 vCPUs (Intel Xeon)"}, {"method": "r²SCAN", "program": "VASP 6.6.1", "values": {"volume": 15.09, "a": 13.795, "b": 10.26, "c": 8.103}, "minus_measured": {"volume": -0.21, "a": -0.341, "b": 0.059, "c": 0.039}, "volume_above_measured_percent": -1.4}, {"method": "r²SCAN+D3", "program": "our DFT code", "values": {"volume": 14.69, "a": 13.772, "b": 10.15, "c": 7.986}, "minus_measured": {"volume": -0.61, "a": -0.364, "b": -0.051, "c": -0.078}, "volume_above_measured_percent": -4.0, "vCPU_hours": 0.44, "longest_run": "Our DFT code, r²SCAN+D3 relaxation (38 atoms, 3×3×3 k-mesh, 10 steps): 27 s on 16 vCPUs (AMD EPYC)"}, {"method": "r²SCAN+D4", "program": "our DFT code", "values": {"volume": 14.75, "a": 13.774, "b": 10.168, "c": 8.003}, "minus_measured": {"volume": -0.55, "a": -0.362, "b": -0.033, "c": -0.061}, "volume_above_measured_percent": -3.6, "vCPU_hours": 0.59, "longest_run": "Our DFT code, r²SCAN+D4 single point (38 atoms, 72 k-points): 42 s on 16 vCPUs (AMD EPYC)"}, {"method": "r²SCAN+rVV10", "program": "our DFT code", "values": {"volume": 14.55, "a": 13.766, "b": 10.113, "c": 7.941}, "minus_measured": {"volume": -0.75, "a": -0.37, "b": -0.088, "c": -0.123}, "volume_above_measured_percent": -4.9, "vCPU_hours": 0.61, "longest_run": "Our DFT code, r²SCAN+rVV10 single point (38 atoms, 3×3×3 k-mesh, spin-polarised): 36 s on 16 vCPUs (AMD EPYC)"}, {"method": "SCAN", "program": "VASP 6.6.1", "values": {"volume": 14.8, "a": 13.772, "b": 10.215, "c": 7.997}, "minus_measured": {"volume": -0.5, "a": -0.364, "b": 0.014, "c": -0.067}, "volume_above_measured_percent": -3.3}], "functionals with a Hubbard U": [{"method": "PBE+U", "program": "our DFT code", "values": {"volume": 16.0, "a": 13.906, "b": 10.616, "c": 8.238}, "minus_measured": {"volume": 0.7, "a": -0.23, "b": 0.415, "c": 0.174}, "volume_above_measured_percent": 4.6, "vCPU_hours": 0.68, "longest_run": "Our DFT code, PBE+U single point (38 atoms, 3×3×3 k-mesh, spin-polarised): 89 s on 4 vCPUs (AMD EPYC)"}], "hybrid functionals": [{"method": "B3LYP", "program": "our DFT code", "values": {"volume": 16.58, "a": 13.809, "b": 10.846, "c": 8.412}, "minus_measured": {"volume": 1.28, "a": -0.327, "b": 0.645, "c": 0.348}, "volume_above_measured_percent": 8.4, "vCPU_hours": 3.5, "longest_run": "Our DFT code, B3LYP relaxation (38 atoms, 16 k-points, 10 steps): 5.3 min on 16 vCPUs (AMD EPYC)"}, {"method": "HSE06", "program": "our DFT code", "values": {"volume": 15.54, "a": 13.723, "b": 10.465, "c": 8.224}, "minus_measured": {"volume": 0.24, "a": -0.413, "b": 0.264, "c": 0.16}, "volume_above_measured_percent": 1.6, "vCPU_hours": 4.4, "longest_run": "Our DFT code, HSE06 relaxation (38 atoms, 16 k-points, 9 steps): 6.2 min on 16 vCPUs (Intel Xeon)"}, {"method": "HSE06+D3", "program": "our DFT code", "values": {"volume": 14.47, "a": 13.673, "b": 10.113, "c": 7.951}, "minus_measured": {"volume": -0.83, "a": -0.463, "b": -0.088, "c": -0.113}, "volume_above_measured_percent": -5.5, "vCPU_hours": 1.8, "longest_run": "Our DFT code, HSE06+D3 relaxation (38 atoms, 16 k-points, 9 steps): 2.5 min on 16 vCPUs (AMD EPYC)"}, {"method": "HSEsol", "program": "our DFT code", "values": {"volume": 14.52, "a": 13.656, "b": 10.139, "c": 7.97}, "minus_measured": {"volume": -0.78, "a": -0.48, "b": -0.062, "c": -0.094}, "volume_above_measured_percent": -5.1, "vCPU_hours": 7.1, "longest_run": "Our DFT code, HSEsol relaxation (38 atoms, 16 k-points, 8 steps): 19 min on 16 vCPUs (AMD EPYC)"}, {"method": "PBE0", "program": "our DFT code", "values": {"volume": 15.51, "a": 13.723, "b": 10.453, "c": 8.216}, "minus_measured": {"volume": 0.21, "a": -0.413, "b": 0.252, "c": 0.152}, "volume_above_measured_percent": 1.3, "vCPU_hours": 2.8, "longest_run": "Our DFT code, PBE0 relaxation (38 atoms, 16 k-points, 9 steps): 3.0 min on 16 vCPUs (AMD EPYC)"}, {"method": "r²SCAN0", "program": "our DFT code", "values": {"volume": 14.95, "a": 13.684, "b": 10.222, "c": 8.125}, "minus_measured": {"volume": -0.35, "a": -0.452, "b": 0.021, "c": 0.061}, "volume_above_measured_percent": -2.3, "vCPU_hours": 4.6, "longest_run": "Our DFT code, r²SCAN0 relaxation (38 atoms, 16 k-points, 9 steps): 6.5 min on 16 vCPUs (AMD EPYC)"}, {"method": "r²SCANh", "program": "our DFT code", "values": {"volume": 15.05, "a": 13.752, "b": 10.25, "c": 8.116}, "minus_measured": {"volume": -0.25, "a": -0.384, "b": 0.049, "c": 0.052}, "volume_above_measured_percent": -1.6, "vCPU_hours": 2.4, "longest_run": "Our DFT code, r²SCANh relaxation (38 atoms, 16 k-points, 7 steps): 2.8 min on 16 vCPUs (AMD EPYC)"}]}, "without_a_value": [{"methods": ["r²SCAN in ABINIT"]}, {"methods": ["r²SCAN-L in VASP"], "why": "Our set-up doesn't run it."}, {"methods": ["OFR2 in VASP"], "why": "Our set-up doesn't run it."}]}